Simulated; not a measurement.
{"formula": "Fe2O3", "space_group": "R-3c", "property": "cell", "units": {"volume": "Å³ per atom", "a": "Å", "c": "Å"}, "notes": ["The measured volume is a single paper's, mostly at room temperature, and other papers' can differ from it by 1 or 2%.", "A calculated cell leaves out zero-point and thermal expansion, unless its method names them.", "The starting structure is a measured one from the Crystallography Open Database, with 10 atoms in the primitive cell.", "The ground states with a U are in r²SCAN+U (U = 2.5 eV on Fe) and PBE+U (U = 3.5 eV on Fe).", "Each ground state has the lowest of a few collinear magnetic orders, which needn't be the real crystal's.", "A method without structure_from relaxed the crystal itself. Its time sums all of its runs on this crystal, with any search of magnetic orders. A method with structure_from starts from that ground state, whose runs its time leaves out, and so does one with relaxed_again_from, which then relaxes the crystal by its own method. Runs on elements and free atoms, which many crystals share, are mostly left out too. Machines differ, so like runs' times can differ severalfold. K-points are counted before symmetry."], "measured": [{"quantity": "volume", "value": 10.06, "conditions": "at an unlisted temperature", "source": "Maslen et al., Acta Crystallographica B, 1994; COD 2101167"}, {"quantity": "a", "value": 5.036, "conditions": "at an unlisted temperature", "source": "Maslen et al., Acta Crystallographica B, 1994; COD 2101167"}, {"quantity": "c", "value": 13.747, "conditions": "at an unlisted temperature", "source": "Maslen et al., Acta Crystallographica B, 1994; COD 2101167"}], "calculated": {"the local density approximation": [{"method": "LDA", "program": "our DFT code", "notes": ["The ground state's runs didn't search the filling of the open d or f shell, so a state of lower energy, perhaps with a gap, may have been missed."], "values": {"volume": 8.16, "a": 4.648, "c": 13.077}, "minus_measured": {"volume": -1.9, "a": -0.388, "c": -0.67}, "volume_above_measured_percent": -19.0, "magnetic_order": "antiferromagnetic, undecided", "vCPU_hours": 1.6, "longest_run": "Our DFT code, LDA single point (20 atoms, 200 k-points, spin-polarised, light settings): 3.0 min on 4 vCPUs (Intel Xeon)"}], "GGAs": [{"method": "AM05", "program": "VASP 6.6.1", "values": {"volume": 9.55, "a": 4.921, "c": 13.668}, "minus_measured": {"volume": -0.51, "a": -0.115, "c": -0.079}, "volume_above_measured_percent": -5.1, "magnetic_order": "antiferromagnetic, undecided"}, {"method": "BLYP", "program": "our DFT code", "values": {"volume": 10.38, "a": 5.059, "c": 14.05}, "minus_measured": {"volume": 0.32, "a": 0.023, "c": 0.303}, "volume_above_measured_percent": 3.1, "magnetic_order": "antiferromagnetic, undecided", "vCPU_hours": 1.2, "longest_run": "Our DFT code, BLYP relaxation (40 atoms, 108 k-points, spin-polarised, 10 steps): 77 s on 16 vCPUs (Intel Xeon)"}, {"method": "PBE", "program": "our DFT code", "values": {"volume": 10.04, "a": 5.007, "c": 13.869}, "minus_measured": {"volume": -0.02, "a": -0.029, "c": 0.122}, "volume_above_measured_percent": -0.3, "magnetic_order": "antiferromagnetic, undecided", "vCPU_hours": 0.96, "longest_run": "Our DFT code, PBE relaxation (20 atoms, 210 k-points, spin-polarised, 7 steps): 35 s on 16 vCPUs (Intel Xeon)"}, {"method": "PBEsol", "program": "our DFT code", "values": {"volume": 9.53, "a": 4.92, "c": 13.645}, "minus_measured": {"volume": -0.53, "a": -0.116, "c": -0.102}, "volume_above_measured_percent": -5.3, "magnetic_order": "antiferromagnetic, undecided", "vCPU_hours": 1.2, "longest_run": "Our DFT code, PBEsol single point (10 atoms, 6×6×6 k-mesh, spin-polarised, light settings): 57 s on 4 vCPUs (Intel Xeon)"}, {"method": "revPBE", "program": "our DFT code", "values": {"volume": 10.31, "a": 5.051, "c": 13.993}, "minus_measured": {"volume": 0.25, "a": 0.015, "c": 0.246}, "volume_above_measured_percent": 2.4, "magnetic_order": "antiferromagnetic", "vCPU_hours": 1.0, "longest_run": "Our DFT code, revPBE single point (10 atoms, 6×6×6 k-mesh, spin-polarised, light settings): 1.7 min on 4 vCPUs (Intel Xeon)"}, {"method": "RPBE", "program": "our DFT code", "values": {"volume": 10.41, "a": 5.067, "c": 14.039}, "minus_measured": {"volume": 0.35, "a": 0.031, "c": 0.292}, "volume_above_measured_percent": 3.4, "magnetic_order": "antiferromagnetic", "vCPU_hours": 0.97, "longest_run": "Our DFT code, RPBE single point (10 atoms, 6×6×6 k-mesh, spin-polarised, light settings): 1.7 min on 4 vCPUs (Intel Xeon)"}, {"method": "PBEsol, at 300 K with vibrations, on the crystal relaxed again in that", "program": "Our DFT code; the learned potential PET-OMat", "relaxed_again_from": "r²SCAN+U", "calculation": "quasi-harmonic phonons", "magnetic_order_of_its_ground_state": "antiferromagnetic", "notes": ["Learned potentials only chose its wavevectors and screened its stability."], "values": {"volume": 9.66}, "details": {"volume": "and 9.53 without them"}, "minus_measured": {"volume": -0.4}, "vCPU_hours": 4.1, "longest_run": "Our DFT code, PBEsol single point (20 atoms, 320 k-points, spin-polarised): 78 s on 16 vCPUs (Intel Xeon)"}], "GGAs with dispersion forces": [{"method": "BEEF-vdW", "program": "VASP 6.6.1", "values": {"volume": 10.29, "a": 5.056, "c": 13.951}, "minus_measured": {"volume": 0.23, "a": 0.02, "c": 0.204}, "volume_above_measured_percent": 2.3, "magnetic_order": "antiferromagnetic"}, {"method": "optB86b-vdW", "program": "VASP 6.6.1", "values": {"volume": 9.79, "a": 4.97, "c": 13.73}, "minus_measured": {"volume": -0.27, "a": -0.066, "c": -0.017}, "volume_above_measured_percent": -2.7, "magnetic_order": "antiferromagnetic, undecided"}, {"method": "optB88-vdW", "program": "VASP 6.6.1", "values": {"volume": 9.91, "a": 4.99, "c": 13.789}, "minus_measured": {"volume": -0.15, "a": -0.046, "c": 0.042}, "volume_above_measured_percent": -1.5, "magnetic_order": "antiferromagnetic, undecided"}, {"method": "PBE+D3", "program": "our DFT code", "values": {"volume": 9.88, "a": 4.983, "c": 13.782}, "minus_measured": {"volume": -0.18, "a": -0.053, "c": 0.035}, "volume_above_measured_percent": -1.8, "magnetic_order": "antiferromagnetic, undecided", "vCPU_hours": 1.5, "longest_run": "Our DFT code, PBE+D3 relaxation (40 atoms, 126 k-points, spin-polarised, 8 steps): 2.5 min on 16 vCPUs (Intel Xeon)"}, {"method": "rev-vdW-DF2", "program": "VASP 6.6.1", "values": {"volume": 9.81, "a": 4.972, "c": 13.741}, "minus_measured": {"volume": -0.25, "a": -0.064, "c": -0.006}, "volume_above_measured_percent": -2.6, "magnetic_order": "antiferromagnetic, undecided"}, {"method": "revPBE+D3", "program": "our DFT code", "values": {"volume": 9.98, "a": 5.003, "c": 13.816}, "minus_measured": {"volume": -0.08, "a": -0.033, "c": 0.069}, "volume_above_measured_percent": -0.8, "magnetic_order": "antiferromagnetic, undecided", "vCPU_hours": 1.5, "longest_run": "Our DFT code, revPBE+D3 relaxation (40 atoms, 126 k-points, spin-polarised, 8 steps): 1.7 min on 16 vCPUs (Intel Xeon)"}, {"method": "rVV10", "program": "VASP 6.6.1", "values": {"volume": 10.13, "a": 5.028, "c": 13.882}, "minus_measured": {"volume": 0.07, "a": -0.008, "c": 0.135}, "volume_above_measured_percent": 0.7, "magnetic_order": "antiferromagnetic, undecided"}, {"method": "vdW-DF-cx", "program": "VASP 6.6.1", "values": {"volume": 9.68, "a": 4.952, "c": 13.675}, "minus_measured": {"volume": -0.38, "a": -0.084, "c": -0.072}, "volume_above_measured_percent": -3.8, "magnetic_order": "antiferromagnetic, undecided"}, {"method": "vdW-DF2", "program": "VASP 6.6.1", "values": {"volume": 10.63, "a": 5.106, "c": 14.126}, "minus_measured": {"volume": 0.57, "a": 0.07, "c": 0.379}, "volume_above_measured_percent": 5.6, "magnetic_order": "antiferromagnetic, undecided"}, {"method": "vdW-DF3-opt2", "program": "VASP 6.6.1", "values": {"volume": 9.75, "a": 4.961, "c": 13.714}, "minus_measured": {"volume": -0.31, "a": -0.075, "c": -0.033}, "volume_above_measured_percent": -3.2, "magnetic_order": "antiferromagnetic, undecided"}], "meta-GGAs": [{"method": "LAK", "program": "VASP 6.6.1", "values": {"volume": 10.26, "a": 5.056, "c": 13.909}, "minus_measured": {"volume": 0.2, "a": 0.02, "c": 0.162}, "volume_above_measured_percent": 2.0, "magnetic_order": "antiferromagnetic"}, {"method": "MS2", "program": "VASP 6.6.1", "values": {"volume": 8.79, "a": 4.831, "c": 13.056}, "minus_measured": {"volume": -1.27, "a": -0.205, "c": -0.691}, "volume_above_measured_percent": -12.6, "magnetic_order": "ferromagnetic, undecided"}, {"method": "revTPSS", "program": "VASP 6.6.1", "values": {"volume": 9.95, "a": 5.002, "c": 13.783}, "minus_measured": {"volume": -0.11, "a": -0.034, "c": 0.036}, "volume_above_measured_percent": -1.1, "magnetic_order": "antiferromagnetic"}, {"method": "r²SCAN", "program": "our DFT code", "values": {"volume": 9.96, "a": 5.008, "c": 13.759}, "minus_measured": {"volume": -0.1, "a": -0.028, "c": 0.012}, "volume_above_measured_percent": -1.0, "magnetic_order": "antiferromagnetic", "vCPU_hours": 0.31, "longest_run": "Our DFT code, r²SCAN relaxation (10 atoms, 6×6×6 k-mesh, spin-polarised, 6 steps): 24 s on 4 vCPUs (AMD EPYC)"}, {"method": "r²SCAN", "program": "VASP 6.6.1", "values": {"volume": 9.94, "a": 5.004, "c": 13.752}, "minus_measured": {"volume": -0.12, "a": -0.032, "c": 0.005}, "volume_above_measured_percent": -1.2, "magnetic_order": "antiferromagnetic"}, {"method": "r²SCAN+D3", "program": "our DFT code", "values": {"volume": 9.9, "a": 4.999, "c": 13.725}, "minus_measured": {"volume": -0.16, "a": -0.037, "c": -0.022}, "volume_above_measured_percent": -1.6, "magnetic_order": "antiferromagnetic", "vCPU_hours": 0.39, "longest_run": "Our DFT code, r²SCAN+D3 single point (10 atoms, 8×8×8 k-mesh, spin-polarised): 24 s on 4 vCPUs (Intel Xeon)"}, {"method": "r²SCAN+D4", "program": "our DFT code", "values": {"volume": 9.89, "a": 4.997, "c": 13.718}, "minus_measured": {"volume": -0.17, "a": -0.039, "c": -0.029}, "volume_above_measured_percent": -1.7, "magnetic_order": "antiferromagnetic", "vCPU_hours": 0.37, "longest_run": "Our DFT code, r²SCAN+D4 single point (10 atoms, 8×8×8 k-mesh, spin-polarised): 24 s on 4 vCPUs (Intel Xeon)"}, {"method": "r²SCAN+rVV10", "program": "our DFT code", "values": {"volume": 9.89, "a": 4.998, "c": 13.711}, "minus_measured": {"volume": -0.17, "a": -0.038, "c": -0.036}, "volume_above_measured_percent": -1.8, "magnetic_order": "antiferromagnetic", "vCPU_hours": 0.51, "longest_run": "Our DFT code, r²SCAN+rVV10 single point (10 atoms, 432 k-points, spin-polarised): 19 s on 4 vCPUs (Intel Xeon)"}], "functionals with a Hubbard U": [{"method": "PBE+U", "program": "our DFT code", "values": {"volume": 10.45, "a": 5.096, "c": 13.94}, "minus_measured": {"volume": 0.39, "a": 0.06, "c": 0.193}, "volume_above_measured_percent": 3.9, "magnetic_order": "antiferromagnetic", "vCPU_hours": 0.31, "longest_run": "Our DFT code, PBE+U relaxation (10 atoms, 6×6×6 k-mesh, spin-polarised, 6 steps): 20 s on 4 vCPUs (Intel Xeon)"}, {"method": "r²SCAN+U", "program": "our DFT code", "values": {"volume": 10.14, "a": 5.048, "c": 13.785}, "minus_measured": {"volume": 0.08, "a": 0.012, "c": 0.038}, "volume_above_measured_percent": 0.8, "magnetic_order": "antiferromagnetic", "vCPU_hours": 0.26, "longest_run": "Our DFT code, r²SCAN+U single point with band energies (10 atoms, 432 k-points, bands at 94 k-points, spin-polarised): 25 s on 4 vCPUs (Intel Xeon 6975P-C)"}, {"method": "r²SCAN+U, at 300 K with vibrations", "program": "Our DFT code; the learned potential PET-OMat", "structure_from": "r²SCAN+U", "calculation": "quasi-harmonic phonons", "magnetic_order_of_its_ground_state": "antiferromagnetic", "notes": ["Learned potentials only chose its wavevectors and screened its stability."], "values": {"volume": 10.25}, "details": {"volume": "and 10.14 without them"}, "minus_measured": {"volume": 0.19}, "vCPU_hours": 2.2, "longest_run": "Our DFT code, r²SCAN+U single point (20 atoms, 108 k-points, spin-polarised): 48 s on 16 vCPUs (Intel Xeon)"}], "hybrid functionals": [{"method": "B3LYP", "program": "our DFT code", "values": {"volume": 10.28, "a": 5.061, "c": 13.902}, "minus_measured": {"volume": 0.22, "a": 0.025, "c": 0.155}, "volume_above_measured_percent": 2.2, "magnetic_order": "antiferromagnetic", "vCPU_hours": 1.5, "longest_run": "Our DFT code, B3LYP relaxation (10 atoms, 4×4×4 k-mesh, spin-polarised, 5 steps): 63 s on 16 vCPUs (Intel Xeon)"}, {"method": "HSE06", "program": "our DFT code", "values": {"volume": 10.03, "a": 5.028, "c": 13.75}, "minus_measured": {"volume": -0.03, "a": -0.008, "c": 0.003}, "volume_above_measured_percent": -0.3, "magnetic_order": "antiferromagnetic", "vCPU_hours": 1.3, "longest_run": "Our DFT code, HSE06 relaxation (10 atoms, 4×4×4 k-mesh, spin-polarised, 5 steps): 56 s on 16 vCPUs (AMD EPYC)"}, {"method": "HSE06+D3", "program": "our DFT code", "values": {"volume": 9.9, "a": 5.008, "c": 13.677}, "minus_measured": {"volume": -0.16, "a": -0.028, "c": -0.07}, "volume_above_measured_percent": -1.6, "magnetic_order": "antiferromagnetic", "vCPU_hours": 1.7, "longest_run": "Our DFT code, HSE06+D3 single point (10 atoms, 4×4×4 k-mesh, spin-polarised): 82 s on 16 vCPUs (Intel Xeon)"}, {"method": "HSEsol", "program": "our DFT code", "values": {"volume": 9.78, "a": 4.988, "c": 13.626}, "minus_measured": {"volume": -0.28, "a": -0.048, "c": -0.121}, "volume_above_measured_percent": -2.8, "magnetic_order": "antiferromagnetic", "vCPU_hours": 2.5, "longest_run": "Our DFT code, HSEsol relaxation (10 atoms, 4×4×4 k-mesh, spin-polarised, 6 steps): 3.3 min on 16 vCPUs (AMD EPYC)"}, {"method": "PBE0", "program": "our DFT code", "values": {"volume": 10.03, "a": 5.028, "c": 13.746}, "minus_measured": {"volume": -0.03, "a": -0.008, "c": -0.001}, "volume_above_measured_percent": -0.3, "magnetic_order": "antiferromagnetic", "vCPU_hours": 1.3, "longest_run": "Our DFT code, PBE0 single point (10 atoms, 4×4×4 k-mesh, spin-polarised): 46 s on 16 vCPUs (Intel Xeon)"}, {"method": "r²SCAN0", "program": "our DFT code", "values": {"volume": 9.92, "a": 5.012, "c": 13.678}, "minus_measured": {"volume": -0.14, "a": -0.024, "c": -0.069}, "volume_above_measured_percent": -1.4, "magnetic_order": "antiferromagnetic", "vCPU_hours": 1.5, "longest_run": "Our DFT code, r²SCAN0 relaxation (10 atoms, 4×4×4 k-mesh, spin-polarised, 5 steps): 82 s on 16 vCPUs (Intel Xeon)"}, {"method": "r²SCANh", "program": "our DFT code", "values": {"volume": 9.97, "a": 5.014, "c": 13.732}, "minus_measured": {"volume": -0.09, "a": -0.022, "c": -0.015}, "volume_above_measured_percent": -1.0, "magnetic_order": "antiferromagnetic", "vCPU_hours": 1.1, "longest_run": "Our DFT code, r²SCANh relaxation (10 atoms, 4×4×4 k-mesh, spin-polarised, 5 steps): 41 s on 16 vCPUs (Intel Xeon)"}]}, "without_a_value": [{"methods": ["SCAN in VASP"], "why": "Our set-up doesn't run it."}, {"methods": ["OFR2 in VASP"], "why": "Our set-up doesn't run it."}, {"methods": ["AFQMC on the volume"], "why": "Our set-up doesn't run it: As it's set up here, AFQMC walks closed shells at one k-point, so it takes only an insulator without moments, and this crystal isn't one."}]}